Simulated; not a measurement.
{"formula": "La4Cu6MnS10", "space_group": "P-1", "property": "cell", "units": {"volume": "Å³ per atom", "a": "Å", "b": "Å", "c": "Å", "α": "degrees", "β": "degrees", "γ": "degrees"}, "notes": ["The measured volume is a single paper's, mostly at room temperature, and other papers' can differ from it by 1 or 2%.", "A calculated cell leaves out zero-point and thermal expansion, unless its method names them.", "The starting structure is a measured one from the Crystallography Open Database, with 21 atoms in the primitive cell.", "The ground states with a U are in PBE+U (U = 3.9 eV on Mn).", "Each ground state has the lowest of a few collinear magnetic orders, which needn't be the real crystal's.", "The measured cell has been carried to the calculated one's setting, which needn't be its paper's.", "A method without structure_from relaxed the crystal itself. Its time sums all of its runs on this crystal, with any search of magnetic orders. A method with structure_from starts from that ground state, whose runs its time leaves out, and so does one with relaxed_again_from, which then relaxes the crystal by its own method. Runs on elements and free atoms, which many crystals share, are mostly left out too. Machines differ, so like runs' times can differ severalfold. K-points are counted before symmetry."], "caution": "Some of these results are doubtful; see the notes after them.", "measured": [{"quantity": "volume", "value": 19.36, "conditions": "at an unlisted temperature", "source": "Ijjaali et al., Journal of Solid State Chemistry 172, 127, 2003; COD 1531571"}, {"quantity": "a", "value": 6.608, "conditions": "at an unlisted temperature", "source": "Ijjaali et al., Journal of Solid State Chemistry 172, 127, 2003; COD 1531571"}, {"quantity": "b", "value": 7.325, "conditions": "at an unlisted temperature", "source": "Ijjaali et al., Journal of Solid State Chemistry 172, 127, 2003; COD 1531571"}, {"quantity": "c", "value": 8.784, "conditions": "at an unlisted temperature", "source": "Ijjaali et al., Journal of Solid State Chemistry 172, 127, 2003; COD 1531571"}, {"quantity": "α", "value": 83.46, "conditions": "at an unlisted temperature", "source": "Ijjaali et al., Journal of Solid State Chemistry 172, 127, 2003; COD 1531571"}, {"quantity": "β", "value": 74.4, "conditions": "at an unlisted temperature", "source": "Ijjaali et al., Journal of Solid State Chemistry 172, 127, 2003; COD 1531571"}, {"quantity": "γ", "value": 90, "conditions": "at an unlisted temperature", "source": "Ijjaali et al., Journal of Solid State Chemistry 172, 127, 2003; COD 1531571"}], "calculated": {"the local density approximation": [{"method": "LDA", "program": "our DFT code", "values": {"volume": 17.96, "a": 6.395, "b": 7.157, "c": 8.629, "α": 83.3, "β": 74.18, "γ": 89.83}, "minus_measured": {"volume": -1.4, "a": -0.213, "b": -0.168, "c": -0.155, "α": -0.16, "β": -0.22, "γ": -0.17}, "volume_above_measured_percent": -7.2, "magnetic_order": "antiferromagnetic", "vCPU_hours": 3.9, "longest_run": "Our DFT code, LDA single point with band energies (42 atoms, 60 k-points, bands at 126 k-points, spin-polarised): 2.8 min on 16 vCPUs (AMD EPYC)"}], "GGAs": [{"method": "AM05", "program": "VASP 6.6.1", "values": {"volume": 18.59, "a": 6.502, "b": 7.218, "c": 8.711, "α": 83.27, "β": 74.11, "γ": 89.76}, "minus_measured": {"volume": -0.77, "a": -0.106, "b": -0.107, "c": -0.073, "α": -0.19, "β": -0.29, "γ": -0.24}, "volume_above_measured_percent": -4.0, "magnetic_order": "ferromagnetic, undecided"}, {"method": "BLYP", "program": "our DFT code", "values": {"volume": 21.1, "a": 6.798, "b": 7.5, "c": 9.06, "α": 83.9, "β": 74.71, "γ": 89.14}, "minus_measured": {"volume": 1.74, "a": 0.19, "b": 0.175, "c": 0.276, "α": 0.44, "β": 0.31, "γ": -0.86}, "volume_above_measured_percent": 8.9, "magnetic_order": "antiferromagnetic", "vCPU_hours": 7.1, "longest_run": "Our DFT code, BLYP single point (42 atoms, 60 k-points, spin-polarised): 7.4 min on 32 vCPUs (AMD EPYC)"}, {"method": "PBE", "program": "VASP 6.6.1", "values": {"volume": 19.53, "a": 6.632, "b": 7.313, "c": 8.843, "α": 83.38, "β": 74.32, "γ": 89.65}, "minus_measured": {"volume": 0.17, "a": 0.024, "b": -0.012, "c": 0.059, "α": -0.08, "β": -0.08, "γ": -0.35}, "volume_above_measured_percent": 0.8, "magnetic_order": "ferromagnetic, undecided"}, {"method": "PBE", "program": "our DFT code", "values": {"volume": 19.51, "a": 6.625, "b": 7.312, "c": 8.845, "α": 83.41, "β": 74.33, "γ": 89.71}, "minus_measured": {"volume": 0.15, "a": 0.017, "b": -0.013, "c": 0.061, "α": -0.05, "β": -0.07, "γ": -0.29}, "volume_above_measured_percent": 0.8, "magnetic_order": "antiferromagnetic", "vCPU_hours": 4.3, "longest_run": "Our DFT code, PBE single point (42 atoms, 60 k-points, spin-polarised): 4.1 min on 32 vCPUs (AMD EPYC)"}, {"method": "PBEsol", "program": "our DFT code", "values": {"volume": 18.5, "a": 6.473, "b": 7.217, "c": 8.703, "α": 83.32, "β": 74.23, "γ": 89.81}, "minus_measured": {"volume": -0.86, "a": -0.135, "b": -0.108, "c": -0.081, "α": -0.14, "β": -0.17, "γ": -0.19}, "volume_above_measured_percent": -4.5, "magnetic_order": "antiferromagnetic", "vCPU_hours": 3.0, "longest_run": "Our DFT code, PBEsol single point with band energies (42 atoms, 60 k-points, bands at 77 k-points, spin-polarised): 2.1 min on 16 vCPUs (AMD EPYC)"}, {"method": "PBEsol", "program": "VASP 6.6.1", "values": {"volume": 18.52, "a": 6.48, "b": 7.221, "c": 8.703, "α": 83.3, "β": 74.2, "γ": 89.8}, "minus_measured": {"volume": -0.84, "a": -0.128, "b": -0.104, "c": -0.081, "α": -0.16, "β": -0.2, "γ": -0.2}, "volume_above_measured_percent": -4.3, "magnetic_order": "antiferromagnetic"}, {"method": "revPBE", "program": "our DFT code", "values": {"volume": 20.02, "a": 6.695, "b": 7.363, "c": 8.918, "α": 83.45, "β": 74.37, "γ": 89.63}, "minus_measured": {"volume": 0.66, "a": 0.087, "b": 0.038, "c": 0.134, "α": -0.01, "β": -0.03, "γ": -0.37}, "volume_above_measured_percent": 3.4, "magnetic_order": "antiferromagnetic", "vCPU_hours": 4.5, "longest_run": "Our DFT code, revPBE single point (42 atoms, 60 k-points, spin-polarised): 5.2 min on 32 vCPUs (AMD EPYC)"}, {"method": "RPBE", "program": "our DFT code", "values": {"volume": 20.22, "a": 6.718, "b": 7.385, "c": 8.949, "α": 83.48, "β": 74.39, "γ": 89.59}, "minus_measured": {"volume": 0.86, "a": 0.11, "b": 0.06, "c": 0.165, "α": 0.02, "β": -0.01, "γ": -0.41}, "volume_above_measured_percent": 4.4, "magnetic_order": "antiferromagnetic", "vCPU_hours": 4.8, "longest_run": "Our DFT code, RPBE single point (42 atoms, 60 k-points, spin-polarised): 4.8 min on 32 vCPUs (AMD EPYC)"}], "GGAs with dispersion forces": [{"method": "BEEF-vdW", "program": "VASP 6.6.1", "values": {"volume": 19.94, "a": 6.677, "b": 7.365, "c": 8.9, "α": 83.49, "β": 74.47, "γ": 89.74}, "minus_measured": {"volume": 0.58, "a": 0.069, "b": 0.04, "c": 0.116, "α": 0.03, "β": 0.07, "γ": -0.26}, "volume_above_measured_percent": 3.0, "magnetic_order": "ferromagnetic, undecided"}, {"method": "optB86b-vdW", "program": "VASP 6.6.1", "values": {"volume": 19.03, "a": 6.517, "b": 7.296, "c": 8.794, "α": 83.35, "β": 74.29, "γ": 89.84}, "minus_measured": {"volume": -0.33, "a": -0.091, "b": -0.029, "c": 0.01, "α": -0.11, "β": -0.11, "γ": -0.16}, "volume_above_measured_percent": -1.7, "magnetic_order": "ferromagnetic, undecided"}, {"method": "optB88-vdW", "program": "VASP 6.6.1", "values": {"volume": 19.49, "a": 6.591, "b": 7.335, "c": 8.852, "α": 83.42, "β": 74.4, "γ": 89.82}, "minus_measured": {"volume": 0.13, "a": -0.017, "b": 0.01, "c": 0.068, "α": -0.04, "β": 0.0, "γ": -0.18}, "volume_above_measured_percent": 0.7, "magnetic_order": "ferromagnetic, undecided"}, {"method": "PBE+D3", "program": "our DFT code", "caution": "Some of these results are doubtful; see the notes after them.", "values": {"volume": 18.61, "a": 6.46, "b": 7.246, "c": 8.738, "α": 83.3, "β": 74.32, "γ": 89.89}, "minus_measured": {"volume": -0.75, "a": -0.148, "b": -0.079, "c": -0.046, "α": -0.16, "β": -0.08, "γ": -0.11}, "volume_above_measured_percent": -3.9, "magnetic_order": "antiferromagnetic", "vCPU_hours": 3.4, "longest_run": "Our DFT code, PBE+D3 single point with band energies (42 atoms, 60 k-points, bands at 77 k-points, spin-polarised): 2.5 min on 16 vCPUs (AMD EPYC)"}, {"method": "rev-vdW-DF2", "program": "VASP 6.6.1", "values": {"volume": 19.09, "a": 6.528, "b": 7.3, "c": 8.801, "α": 83.36, "β": 74.33, "γ": 89.86}, "minus_measured": {"volume": -0.27, "a": -0.08, "b": -0.025, "c": 0.017, "α": -0.1, "β": -0.07, "γ": -0.14}, "volume_above_measured_percent": -1.4, "magnetic_order": "ferromagnetic, undecided"}, {"method": "revPBE+D3", "program": "our DFT code", "caution": "Some of these results are doubtful; see the notes after them.", "values": {"volume": 18.23, "a": 6.362, "b": 7.229, "c": 8.71, "α": 83.24, "β": 74.36, "γ": 89.98}, "minus_measured": {"volume": -1.13, "a": -0.246, "b": -0.096, "c": -0.074, "α": -0.22, "β": -0.04, "γ": -0.02}, "volume_above_measured_percent": -5.8, "magnetic_order": "antiferromagnetic", "vCPU_hours": 4.1, "longest_run": "Our DFT code, revPBE+D3 single point with band energies (42 atoms, 60 k-points, bands at 76 k-points, spin-polarised): 3.6 min on 16 vCPUs (AMD EPYC)"}, {"method": "rVV10", "program": "VASP 6.6.1", "values": {"volume": 19.91, "a": 6.65, "b": 7.375, "c": 8.912, "α": 83.46, "β": 74.46, "γ": 89.75}, "minus_measured": {"volume": 0.55, "a": 0.042, "b": 0.05, "c": 0.128, "α": 0.0, "β": 0.06, "γ": -0.25}, "volume_above_measured_percent": 2.8, "magnetic_order": "ferromagnetic, undecided"}, {"method": "vdW-DF-cx", "program": "VASP 6.6.1", "values": {"volume": 18.69, "a": 6.459, "b": 7.267, "c": 8.751, "α": 83.3, "β": 74.27, "γ": 89.88}, "minus_measured": {"volume": -0.67, "a": -0.149, "b": -0.058, "c": -0.033, "α": -0.16, "β": -0.13, "γ": -0.12}, "volume_above_measured_percent": -3.5, "magnetic_order": "ferromagnetic, undecided"}, {"method": "vdW-DF2", "program": "VASP 6.6.1", "values": {"volume": 21.73, "a": 6.881, "b": 7.59, "c": 9.118, "α": 83.86, "β": 74.6, "γ": 88.85}, "minus_measured": {"volume": 2.37, "a": 0.273, "b": 0.265, "c": 0.334, "α": 0.4, "β": 0.2, "γ": -1.15}, "volume_above_measured_percent": 12.2, "magnetic_order": "ferromagnetic, undecided"}, {"method": "vdW-DF3-opt2", "program": "VASP 6.6.1", "values": {"volume": 18.98, "a": 6.511, "b": 7.289, "c": 8.785, "α": 83.35, "β": 74.33, "γ": 89.87}, "minus_measured": {"volume": -0.38, "a": -0.097, "b": -0.036, "c": 0.001, "α": -0.11, "β": -0.07, "γ": -0.13}, "volume_above_measured_percent": -2.0, "magnetic_order": "ferromagnetic, undecided"}], "meta-GGAs": [{"method": "LAK", "program": "VASP 6.6.1", "values": {"volume": 20.53, "a": 6.781, "b": 7.399, "c": 8.978, "α": 83.56, "β": 74.46, "γ": 89.76}, "minus_measured": {"volume": 1.17, "a": 0.173, "b": 0.074, "c": 0.194, "α": 0.1, "β": 0.06, "γ": -0.24}, "volume_above_measured_percent": 6.0, "magnetic_order": "ferromagnetic, undecided"}, {"method": "MS2", "program": "VASP 6.6.1", "values": {"volume": 19.07, "a": 6.544, "b": 7.27, "c": 8.808, "α": 83.41, "β": 74.28, "γ": 89.75}, "minus_measured": {"volume": -0.29, "a": -0.064, "b": -0.055, "c": 0.024, "α": -0.05, "β": -0.12, "γ": -0.25}, "volume_above_measured_percent": -1.5, "magnetic_order": "ferromagnetic, undecided"}, {"method": "revTPSS", "program": "VASP 6.6.1", "values": {"volume": 18.95, "a": 6.495, "b": 7.295, "c": 8.803, "α": 83.2, "β": 74.07, "γ": 89.77}, "minus_measured": {"volume": -0.41, "a": -0.113, "b": -0.03, "c": 0.019, "α": -0.26, "β": -0.33, "γ": -0.23}, "volume_above_measured_percent": -2.1, "magnetic_order": "ferromagnetic, undecided"}, {"method": "r²SCAN", "program": "our DFT code", "values": {"volume": 19.37, "a": 6.604, "b": 7.301, "c": 8.822, "α": 83.56, "β": 74.3, "γ": 89.86}, "minus_measured": {"volume": 0.01, "a": -0.004, "b": -0.024, "c": 0.038, "α": 0.1, "β": -0.1, "γ": -0.14}, "volume_above_measured_percent": 0.0, "magnetic_order": "antiferromagnetic", "vCPU_hours": 2.2, "longest_run": "Our DFT code, r²SCAN single point with band energies (42 atoms, 48 k-points, bands at 82 k-points, spin-polarised): 2.1 min on 16 vCPUs (AMD EPYC)"}, {"method": "r²SCAN", "program": "VASP 6.6.1", "values": {"volume": 19.35, "a": 6.6, "b": 7.298, "c": 8.821, "α": 83.57, "β": 74.32, "γ": 89.89}, "minus_measured": {"volume": -0.01, "a": -0.008, "b": -0.027, "c": 0.037, "α": 0.11, "β": -0.08, "γ": -0.11}, "volume_above_measured_percent": -0.1, "magnetic_order": "ferromagnetic, undecided"}, {"method": "r²SCAN+D3", "program": "our DFT code", "caution": "Some of these results are doubtful; see the notes after them.", "values": {"volume": 19.01, "a": 6.548, "b": 7.27, "c": 8.768, "α": 83.58, "β": 74.33, "γ": 89.91}, "minus_measured": {"volume": -0.35, "a": -0.06, "b": -0.055, "c": -0.016, "α": 0.12, "β": -0.07, "γ": -0.09}, "volume_above_measured_percent": -1.8, "magnetic_order": "antiferromagnetic", "vCPU_hours": 2.8, "longest_run": "Our DFT code, r²SCAN+D3 single point with band energies (42 atoms, 48 k-points, bands at 82 k-points, spin-polarised): 3.4 min on 16 vCPUs (AMD EPYC)"}, {"method": "r²SCAN+D4", "program": "our DFT code", "values": {"volume": 19.11, "a": 6.561, "b": 7.28, "c": 8.786, "α": 83.54, "β": 74.31, "γ": 89.9}, "minus_measured": {"volume": -0.25, "a": -0.047, "b": -0.045, "c": 0.002, "α": 0.08, "β": -0.09, "γ": -0.1}, "volume_above_measured_percent": -1.3, "magnetic_order": "antiferromagnetic", "vCPU_hours": 2.2, "longest_run": "Our DFT code, r²SCAN+D4 single point with band energies (42 atoms, 48 k-points, bands at 82 k-points, spin-polarised): 2.3 min on 16 vCPUs (AMD EPYC)"}, {"method": "r²SCAN+rVV10", "program": "our DFT code", "values": {"volume": 19.08, "a": 6.548, "b": 7.283, "c": 8.787, "α": 83.53, "β": 74.29, "γ": 89.92}, "minus_measured": {"volume": -0.28, "a": -0.06, "b": -0.042, "c": 0.003, "α": 0.07, "β": -0.11, "γ": -0.08}, "volume_above_measured_percent": -1.5, "magnetic_order": "antiferromagnetic", "vCPU_hours": 2.9, "longest_run": "Our DFT code, r²SCAN+rVV10 single point with band energies (42 atoms, 48 k-points, bands at 82 k-points, spin-polarised): 3.8 min on 16 vCPUs (Intel Xeon)"}, {"method": "SCAN", "program": "VASP 6.6.1", "values": {"volume": 19.26, "a": 6.59, "b": 7.285, "c": 8.815, "α": 83.54, "β": 74.24, "γ": 89.8}, "minus_measured": {"volume": -0.1, "a": -0.018, "b": -0.04, "c": 0.031, "α": 0.08, "β": -0.16, "γ": -0.2}, "volume_above_measured_percent": -0.5, "magnetic_order": "ferromagnetic, undecided"}], "functionals with a Hubbard U": [{"method": "PBE+U", "program": "our DFT code", "values": {"volume": 19.65, "a": 6.642, "b": 7.33, "c": 8.863, "α": 83.65, "β": 74.28, "γ": 89.81}, "minus_measured": {"volume": 0.29, "a": 0.034, "b": 0.005, "c": 0.079, "α": 0.19, "β": -0.12, "γ": -0.19}, "volume_above_measured_percent": 1.5, "magnetic_order": "antiferromagnetic", "vCPU_hours": 3.5, "longest_run": "Our DFT code, PBE+U single point with band energies (42 atoms, 60 k-points, bands at 36 k-points, spin-polarised): 3.0 min on 16 vCPUs (AMD EPYC)"}], "hybrid functionals": [{"method": "B3LYP", "program": "our DFT code", "values": {"volume": 20.61, "a": 6.795, "b": 7.41, "c": 8.971, "α": 83.69, "β": 74.67, "γ": 89.78}, "minus_measured": {"volume": 1.25, "a": 0.187, "b": 0.085, "c": 0.187, "α": 0.23, "β": 0.27, "γ": -0.22}, "volume_above_measured_percent": 6.4, "magnetic_order": "antiferromagnetic, undecided", "vCPU_hours": 15, "longest_run": "Our DFT code, B3LYP single point (42 atoms, 4 k-points, spin-polarised): 12 min on 32 vCPUs (Intel Xeon)"}, {"method": "HSE06", "program": "our DFT code", "values": {"volume": 19.49, "a": 6.645, "b": 7.309, "c": 8.803, "α": 83.51, "β": 74.54, "γ": 89.93}, "minus_measured": {"volume": 0.13, "a": 0.037, "b": -0.016, "c": 0.019, "α": 0.05, "β": 0.14, "γ": -0.07}, "volume_above_measured_percent": 0.6, "magnetic_order": "antiferromagnetic, undecided", "vCPU_hours": 17, "longest_run": "Our DFT code, HSE06 single point (42 atoms, 4 k-points, spin-polarised): 17 min on 32 vCPUs (Intel Xeon)"}, {"method": "HSE06+D3", "program": "our DFT code", "caution": "Some of these results are doubtful; see the notes after them.", "values": {"volume": 18.64, "a": 6.518, "b": 7.235, "c": 8.661, "α": 83.65, "β": 74.68, "γ": 89.93}, "minus_measured": {"volume": -0.72, "a": -0.09, "b": -0.09, "c": -0.123, "α": 0.19, "β": 0.28, "γ": -0.07}, "volume_above_measured_percent": -3.8, "magnetic_order": "antiferromagnetic, undecided", "vCPU_hours": 13, "longest_run": "Our DFT code, HSE06+D3 single point (42 atoms, 4 k-points, spin-polarised): 9.6 min on 32 vCPUs (AMD EPYC)"}, {"method": "HSEsol", "program": "our DFT code", "values": {"volume": 18.83, "a": 6.544, "b": 7.247, "c": 8.714, "α": 83.47, "β": 74.43, "γ": 89.94}, "minus_measured": {"volume": -0.53, "a": -0.064, "b": -0.078, "c": -0.07, "α": 0.01, "β": 0.03, "γ": -0.06}, "volume_above_measured_percent": -2.8, "magnetic_order": "antiferromagnetic, undecided", "vCPU_hours": 94, "longest_run": "Our DFT code, HSEsol relaxation (42 atoms, 4 k-points, spin-polarised, 7 steps): 92 min on 32 vCPUs (Intel Xeon)"}, {"method": "PBE0", "program": "our DFT code", "values": {"volume": 19.48, "a": 6.642, "b": 7.309, "c": 8.804, "α": 83.51, "β": 74.52, "γ": 89.93}, "minus_measured": {"volume": 0.12, "a": 0.034, "b": -0.016, "c": 0.02, "α": 0.05, "β": 0.12, "γ": -0.07}, "volume_above_measured_percent": 0.6, "magnetic_order": "antiferromagnetic, undecided", "vCPU_hours": 13, "longest_run": "Our DFT code, PBE0 single point (42 atoms, 4 k-points, spin-polarised): 11 min on 32 vCPUs (AMD EPYC)"}, {"method": "r²SCAN0", "program": "our DFT code", "values": {"volume": 19.48, "a": 6.638, "b": 7.312, "c": 8.806, "α": 83.56, "β": 74.5, "γ": 89.98}, "minus_measured": {"volume": 0.12, "a": 0.03, "b": -0.013, "c": 0.022, "α": 0.1, "β": 0.1, "γ": -0.02}, "volume_above_measured_percent": 0.6, "magnetic_order": "antiferromagnetic, undecided", "vCPU_hours": 14, "longest_run": "Our DFT code, r²SCAN0 single point (42 atoms, 4 k-points, spin-polarised): 12 min on 32 vCPUs (Intel Xeon)"}, {"method": "r²SCANh", "program": "our DFT code", "values": {"volume": 19.4, "a": 6.614, "b": 7.304, "c": 8.816, "α": 83.55, "β": 74.4, "γ": 89.91}, "minus_measured": {"volume": 0.04, "a": 0.006, "b": -0.021, "c": 0.032, "α": 0.09, "β": 0.0, "γ": -0.09}, "volume_above_measured_percent": 0.2, "magnetic_order": "antiferromagnetic, undecided", "vCPU_hours": 14, "longest_run": "Our DFT code, r²SCANh single point (42 atoms, 4 k-points, spin-polarised): 9.9 min on 32 vCPUs (AMD EPYC)"}]}, "without_a_value": [{"methods": ["r²SCAN in ABINIT"], "why": "It gave no result. It was stopped before it finished."}, {"methods": ["r²SCAN-L in VASP"], "why": "Our set-up doesn't run it."}, {"methods": ["OFR2 in VASP"], "why": "Our set-up doesn't run it."}], "notes_on_the_results": {"notes_on_several_methods": [{"methods": ["PBE+D3", "revPBE+D3", "r²SCAN+D3", "HSE06+D3"], "note": "D3's coefficients change steeply with this crystal's size, which may have given it a false cell, energy, modulus or magnetic order."}]}}